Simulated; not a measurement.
{"formula": "AuGa2", "space_group": "Fm-3m", "property": "sound and Debye temperature", "units": {"Debye temperature": "K"}, "notes": ["The starting structure is a measured one from the Crystallography Open Database, with 3 atoms in the primitive cell.", "A method without structure_from relaxed the crystal itself. Its time sums all of its runs on this crystal, with any search of magnetic orders. A method with structure_from starts from that ground state, whose runs its time leaves out, and so does one with relaxed_again_from, which then relaxes the crystal by its own method. Runs on elements and free atoms, which many crystals share, are mostly left out too. Machines differ, so like runs' times can differ severalfold. K-points are counted before symmetry."], "notes_on_several_methods": [{"methods": "all", "note": "Those differ slightly, which adds to the error of any difference between the runs, and can by itself fail a check."}], "measured": [{"quantity": "Debye temperature", "value": 192, "conditions": "from the heat capacity", "source": "quoted by Hsu et al., Office of Naval Research Technical Report No. 11, 1988"}], "calculated": {"hybrid functionals": [{"method": "B3LYP, from the polycrystal's moduli", "program": "dft", "structure_from": "B3LYP", "calculation": "small strains in a hybrid", "notes": ["The DFT code strained the relaxed crystal in B3LYP. Its stresses are corrected for a coarse k-mesh by runs of r²SCAN.", "With unscreened exchange a metal's shear constants may be further off."], "values": {"Debye temperature": 160}, "minus_measured": {"Debye temperature": -32}, "vCPU_hours": 1.4, "longest_run": "B3LYP single point for the elastic constants (3 atoms, 8×8×8 k-mesh): 85 s on 16 vCPUs (Intel Xeon)", "notes_on_the_results": {"notes": ["With 512 k-points on the coarse mesh in place of 343, the bulk and shear moduli are 50.5 and 15.0 GPa, and single strains' stiffnesses move by up to 5%."]}}, {"method": "HSE06+D3, from the polycrystal's moduli", "program": "dft", "structure_from": "HSE06+D3", "calculation": "small strains in HSE06", "notes": ["The DFT code strained the relaxed crystal in HSE06+D3. Its stresses are corrected for a coarse k-mesh by runs of r²SCAN+rVV10."], "values": {"Debye temperature": 200}, "minus_measured": {"Debye temperature": 8}, "vCPU_hours": 1.5, "longest_run": "HSE06+D3 relaxation in a fixed cell for the elastic constants (3 atoms, 432 k-points, 4 steps): 73 s on 16 vCPUs (AMD EPYC)", "notes_on_the_results": {"notes": ["With 729 k-points on the coarse mesh in place of 432, the bulk and shear moduli are 104 and 24.3 GPa, and single strains' stiffnesses move by up to 6%."]}}, {"method": "HSE06, from the polycrystal's moduli", "program": "dft", "structure_from": "HSE06", "calculation": "small strains in HSE06", "notes": ["The DFT code strained the relaxed crystal in HSE06. Its stresses are corrected for a coarse k-mesh by runs of r²SCAN."], "values": {"Debye temperature": 179}, "minus_measured": {"Debye temperature": -13}, "vCPU_hours": 1.2, "longest_run": "HSE06 relaxation in a fixed cell for the elastic constants (3 atoms, 7×7×7 k-mesh, 2 steps): 59 s on 16 vCPUs (AMD EPYC)", "notes_on_the_results": {"notes": ["With 512 k-points on the coarse mesh in place of 343, the bulk and shear moduli are 76.1 and 20.8 GPa, and single strains' stiffnesses move by up to 10%."]}}, {"method": "HSEsol, from the polycrystal's moduli", "program": "dft", "structure_from": "HSEsol", "calculation": "small strains in a hybrid", "notes": ["The DFT code strained the relaxed crystal in HSEsol. Its stresses are corrected for a coarse k-mesh by runs of r²SCAN."], "values": {"Debye temperature": 206}, "minus_measured": {"Debye temperature": 14}, "vCPU_hours": 2.6, "longest_run": "HSEsol relaxation in a fixed cell for the elastic constants (3 atoms, 432 k-points, 4 steps): 3.4 min on 16 vCPUs (Intel Xeon)", "notes_on_the_results": {"notes": ["With 729 k-points on the coarse mesh in place of 432, the bulk and shear moduli are 94.9 and 25.3 GPa, and single strains' stiffnesses move by up to 9%."]}}, {"method": "r²SCAN0, from the polycrystal's moduli", "program": "dft", "structure_from": "r²SCAN0", "calculation": "small strains in a hybrid", "notes": ["The DFT code strained the relaxed crystal in r²SCAN0. Its stresses are corrected for a coarse k-mesh by runs of r²SCAN.", "With unscreened exchange a metal's shear constants may be further off."], "values": {"Debye temperature": 207}, "minus_measured": {"Debye temperature": 15}, "vCPU_hours": 2.0, "longest_run": "r²SCAN0 relaxation in a fixed cell for the elastic constants (3 atoms, 432 k-points, 4 steps): 2.4 min on 16 vCPUs (AMD EPYC)", "notes_on_the_results": {"notes": ["With 729 k-points on the coarse mesh in place of 432, the bulk and shear moduli are 99.3 and 24.1 GPa, and single strains' stiffnesses move by up to 13%."]}}, {"method": "r²SCANh, from the polycrystal's moduli", "program": "dft", "structure_from": "r²SCANh", "calculation": "small strains in a hybrid", "notes": ["The DFT code strained the relaxed crystal in r²SCANh. Its stresses are corrected for a coarse k-mesh by runs of r²SCAN.", "With unscreened exchange a metal's shear constants may be further off."], "values": {"Debye temperature": 178}, "minus_measured": {"Debye temperature": -14}, "vCPU_hours": 1.2, "longest_run": "r²SCANh relaxation in a fixed cell for the elastic constants (3 atoms, 7×7×7 k-mesh, 2 steps): 66 s on 16 vCPUs (AMD EPYC)", "notes_on_the_results": {"notes": ["With 512 k-points on the coarse mesh in place of 343, the bulk and shear moduli are 92.2 and 21.4 GPa, and single strains' stiffnesses move by up to 27%."]}}]}, "without_a_value": [{"methods": ["small strains in a hybrid, on PBE0"], "why": "It ran, and gave no value of this that we count. Its report says: There are no reliable elastic constants in PBE0. The stiffness against some strain depends too strongly on the k-mesh."}]}